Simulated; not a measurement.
{"formula": "Bi2I4O13", "space_group": "P2_12_12_1", "property": "cell", "units": {"volume": "Å³ per atom", "a": "Å", "b": "Å", "c": "Å"}, "notes": ["The measured volume is a single paper's, mostly at room temperature, and other papers' can differ from it by 1 or 2%.", "A calculated cell leaves out zero-point and thermal expansion, unless its method names them.", "The starting structure is a measured one from the Crystallography Open Database, with 76 atoms in the primitive cell.", "A method without structure_from relaxed the crystal itself. Its time sums all of its runs on this crystal, with any search of magnetic orders. A method with structure_from starts from that ground state, whose runs its time leaves out, and so does one with relaxed_again_from, which then relaxes the crystal by its own method. Runs on elements and free atoms, which many crystals share, are mostly left out too. Machines differ, so like runs' times can differ severalfold. K-points are counted before symmetry."], "measured": [{"quantity": "volume", "value": 15.62, "conditions": "at 163 K", "source": "Cao et al., Inorganic Chemistry, 2011; COD 4327180"}, {"quantity": "a", "value": 5.683, "conditions": "at 163 K", "source": "Cao et al., Inorganic Chemistry, 2011; COD 4327180"}, {"quantity": "b", "value": 12.394, "conditions": "at 163 K", "source": "Cao et al., Inorganic Chemistry, 2011; COD 4327180"}, {"quantity": "c", "value": 16.849, "conditions": "at 163 K", "source": "Cao et al., Inorganic Chemistry, 2011; COD 4327180"}], "calculated": {"the local density approximation": [{"method": "LDA", "program": "our DFT code", "values": {"volume": 14.54, "a": 5.515, "b": 12.139, "c": 16.511}, "minus_measured": {"volume": -1.08, "a": -0.168, "b": -0.255, "c": -0.338}, "volume_above_measured_percent": -6.9, "vCPU_hours": 1.2, "longest_run": "Our DFT code, LDA single point with band energies (76 atoms, 8 k-points, bands at 39 k-points): 71 s on 16 vCPUs (AMD EPYC)"}], "GGAs": [{"method": "AM05", "program": "VASP 6.6.1", "values": {"volume": 15.99, "a": 5.798, "b": 12.341, "c": 16.983}, "minus_measured": {"volume": 0.37, "a": 0.115, "b": -0.053, "c": 0.134}, "volume_above_measured_percent": 2.4}, {"method": "BLYP", "program": "our DFT code", "values": {"volume": 18.09, "a": 6.151, "b": 12.784, "c": 17.485}, "minus_measured": {"volume": 2.47, "a": 0.468, "b": 0.39, "c": 0.636}, "volume_above_measured_percent": 15.9, "vCPU_hours": 1.9, "longest_run": "Our DFT code, BLYP relaxation (76 atoms, 8 k-points, 12 steps): 81 s on 16 vCPUs (AMD EPYC)"}, {"method": "PBE", "program": "VASP 6.6.1", "values": {"volume": 16.85, "a": 5.934, "b": 12.524, "c": 17.234}, "minus_measured": {"volume": 1.23, "a": 0.251, "b": 0.13, "c": 0.385}, "volume_above_measured_percent": 7.9}, {"method": "PBE", "program": "our DFT code", "values": {"volume": 16.84, "a": 5.926, "b": 12.528, "c": 17.234}, "minus_measured": {"volume": 1.22, "a": 0.243, "b": 0.134, "c": 0.385}, "volume_above_measured_percent": 7.8, "vCPU_hours": 2.1, "longest_run": "Our DFT code, PBE single point with band energies (76 atoms, 8 k-points, bands at 26 k-points): 1.8 min on 16 vCPUs (AMD EPYC)"}, {"method": "PBEsol", "program": "our DFT code", "values": {"volume": 15.44, "a": 5.676, "b": 12.283, "c": 16.837}, "minus_measured": {"volume": -0.18, "a": -0.007, "b": -0.111, "c": -0.012}, "volume_above_measured_percent": -1.1, "vCPU_hours": 1.5, "longest_run": "Our DFT code, PBEsol relaxation (76 atoms, 8 k-points, 11 steps): 98 s on 16 vCPUs (AMD EPYC)"}, {"method": "PBEsol", "program": "VASP 6.6.1", "values": {"volume": 15.43, "a": 5.675, "b": 12.278, "c": 16.834}, "minus_measured": {"volume": -0.19, "a": -0.008, "b": -0.116, "c": -0.015}, "volume_above_measured_percent": -1.2}, {"method": "revPBE", "program": "our DFT code", "values": {"volume": 18.62, "a": 6.32, "b": 12.8, "c": 17.496}, "minus_measured": {"volume": 3.0, "a": 0.637, "b": 0.406, "c": 0.647}, "volume_above_measured_percent": 19.3, "vCPU_hours": 1.8, "longest_run": "Our DFT code, revPBE relaxation (76 atoms, 8 k-points, 15 steps): 2.0 min on 16 vCPUs (AMD EPYC)"}, {"method": "RPBE", "program": "our DFT code", "caution": "Some of these results are doubtful; see the notes after them.", "values": {"volume": 20.16}, "minus_measured": {"volume": 4.54}, "volume_above_measured_percent": 29.1, "vCPU_hours": 2.4, "longest_run": "Our DFT code, RPBE relaxation (76 atoms, 8 k-points, 18 steps): 3.9 min on 16 vCPUs (AMD EPYC)", "notes_on_the_results": {"notes": ["Its relaxation moved far from the starting structure, so its bonding may differ from the real crystal's."]}}], "GGAs with dispersion forces": [{"method": "BEEF-vdW", "program": "VASP 6.6.1", "values": {"volume": 17.19, "a": 5.977, "b": 12.611, "c": 17.33}, "minus_measured": {"volume": 1.57, "a": 0.294, "b": 0.217, "c": 0.481}, "volume_above_measured_percent": 10.1}, {"method": "optB86b-vdW", "program": "VASP 6.6.1", "values": {"volume": 15.57, "a": 5.667, "b": 12.35, "c": 16.907}, "minus_measured": {"volume": -0.05, "a": -0.016, "b": -0.044, "c": 0.058}, "volume_above_measured_percent": -0.3}, {"method": "optB88-vdW", "program": "VASP 6.6.1", "values": {"volume": 15.8, "a": 5.701, "b": 12.406, "c": 16.978}, "minus_measured": {"volume": 0.18, "a": 0.018, "b": 0.012, "c": 0.129}, "volume_above_measured_percent": 1.2}, {"method": "PBE+D3", "program": "our DFT code", "values": {"volume": 15.87, "a": 5.729, "b": 12.396, "c": 16.985}, "minus_measured": {"volume": 0.25, "a": 0.046, "b": 0.002, "c": 0.136}, "volume_above_measured_percent": 1.6, "vCPU_hours": 1.4, "longest_run": "Our DFT code, PBE+D3 relaxation (76 atoms, 8 k-points, 10 steps): 96 s on 16 vCPUs (AMD EPYC)"}, {"method": "rev-vdW-DF2", "program": "VASP 6.6.1", "values": {"volume": 15.66, "a": 5.683, "b": 12.367, "c": 16.932}, "minus_measured": {"volume": 0.04, "a": 0.0, "b": -0.027, "c": 0.083}, "volume_above_measured_percent": 0.3}, {"method": "revPBE+D3", "program": "our DFT code", "values": {"volume": 16.01, "a": 5.741, "b": 12.439, "c": 17.038}, "minus_measured": {"volume": 0.39, "a": 0.058, "b": 0.045, "c": 0.189}, "volume_above_measured_percent": 2.5, "vCPU_hours": 1.5, "longest_run": "Our DFT code, revPBE+D3 relaxation (76 atoms, 8 k-points, 11 steps): 2.2 min on 16 vCPUs (AMD EPYC)"}, {"method": "rVV10", "program": "VASP 6.6.1", "values": {"volume": 16.06, "a": 5.726, "b": 12.484, "c": 17.07}, "minus_measured": {"volume": 0.44, "a": 0.043, "b": 0.09, "c": 0.221}, "volume_above_measured_percent": 2.8}, {"method": "vdW-DF-cx", "program": "VASP 6.6.1", "values": {"volume": 15.38, "a": 5.641, "b": 12.299, "c": 16.85}, "minus_measured": {"volume": -0.24, "a": -0.042, "b": -0.095, "c": 0.001}, "volume_above_measured_percent": -1.5}, {"method": "vdW-DF2", "program": "VASP 6.6.1", "values": {"volume": 17.31, "a": 5.923, "b": 12.742, "c": 17.431}, "minus_measured": {"volume": 1.69, "a": 0.24, "b": 0.348, "c": 0.582}, "volume_above_measured_percent": 10.9}, {"method": "vdW-DF3-opt2", "program": "VASP 6.6.1", "values": {"volume": 15.48, "a": 5.652, "b": 12.341, "c": 16.87}, "minus_measured": {"volume": -0.14, "a": -0.031, "b": -0.053, "c": 0.021}, "volume_above_measured_percent": -0.8}], "meta-GGAs": [{"method": "LAK", "program": "VASP 6.6.1", "values": {"volume": 16.45, "a": 5.823, "b": 12.545, "c": 17.112}, "minus_measured": {"volume": 0.83, "a": 0.14, "b": 0.151, "c": 0.263}, "volume_above_measured_percent": 5.3}, {"method": "MS2", "program": "VASP 6.6.1", "values": {"volume": 15.75, "a": 5.741, "b": 12.337, "c": 16.895}, "minus_measured": {"volume": 0.13, "a": 0.058, "b": -0.057, "c": 0.046}, "volume_above_measured_percent": 0.8}, {"method": "revTPSS", "program": "VASP 6.6.1", "values": {"volume": 15.9, "a": 5.757, "b": 12.361, "c": 16.978}, "minus_measured": {"volume": 0.28, "a": 0.074, "b": -0.033, "c": 0.129}, "volume_above_measured_percent": 1.8}, {"method": "r²SCAN", "program": "our DFT code", "values": {"volume": 15.92, "a": 5.763, "b": 12.386, "c": 16.952}, "minus_measured": {"volume": 0.3, "a": 0.08, "b": -0.008, "c": 0.103}, "volume_above_measured_percent": 2.0, "vCPU_hours": 2.2, "longest_run": "Our DFT code, r²SCAN relaxation (76 atoms, 8 k-points, 11 steps): 4.5 min on 16 vCPUs (AMD EPYC)"}, {"method": "r²SCAN", "program": "VASP 6.6.1", "values": {"volume": 15.89, "a": 5.758, "b": 12.375, "c": 16.943}, "minus_measured": {"volume": 0.27, "a": 0.075, "b": -0.019, "c": 0.094}, "volume_above_measured_percent": 1.7}, {"method": "r²SCAN+D3", "program": "our DFT code", "values": {"volume": 15.56, "a": 5.688, "b": 12.338, "c": 16.847}, "minus_measured": {"volume": -0.06, "a": 0.005, "b": -0.056, "c": -0.002}, "volume_above_measured_percent": -0.4, "vCPU_hours": 1.7, "longest_run": "Our DFT code, r²SCAN+D3 single point with band energies (76 atoms, 8 k-points, bands at 26 k-points): 1.8 min on 16 vCPUs (AMD EPYC)"}, {"method": "r²SCAN+D4", "program": "our DFT code", "values": {"volume": 15.57, "a": 5.692, "b": 12.337, "c": 16.85}, "minus_measured": {"volume": -0.05, "a": 0.009, "b": -0.057, "c": 0.001}, "volume_above_measured_percent": -0.3, "vCPU_hours": 1.5, "longest_run": "Our DFT code, r²SCAN+D4 relaxation (76 atoms, 8 k-points, 10 steps): 1.9 min on 16 vCPUs (AMD EPYC)"}, {"method": "r²SCAN+rVV10", "program": "our DFT code", "values": {"volume": 15.38, "a": 5.649, "b": 12.315, "c": 16.805}, "minus_measured": {"volume": -0.24, "a": -0.034, "b": -0.079, "c": -0.044}, "volume_above_measured_percent": -1.5, "vCPU_hours": 2.0, "longest_run": "Our DFT code, r²SCAN+rVV10 relaxation (76 atoms, 8 k-points, 11 steps): 2.0 min on 16 vCPUs (AMD EPYC)"}, {"method": "SCAN", "program": "VASP 6.6.1", "values": {"volume": 15.77, "a": 5.734, "b": 12.355, "c": 16.917}, "minus_measured": {"volume": 0.15, "a": 0.051, "b": -0.039, "c": 0.068}, "volume_above_measured_percent": 1.0}], "hybrid functionals": [{"method": "B3LYP", "program": "our DFT code", "values": {"volume": 17.16, "a": 6.024, "b": 12.613, "c": 17.163}, "minus_measured": {"volume": 1.54, "a": 0.341, "b": 0.219, "c": 0.314}, "volume_above_measured_percent": 9.9, "vCPU_hours": 7.3, "longest_run": "Our DFT code, B3LYP relaxation (76 atoms, 4 k-points, 10 steps): 5.7 min on 32 vCPUs (AMD EPYC)"}, {"method": "HSE06", "program": "our DFT code", "values": {"volume": 16.23, "a": 5.872, "b": 12.398, "c": 16.945}, "minus_measured": {"volume": 0.61, "a": 0.189, "b": 0.004, "c": 0.096}, "volume_above_measured_percent": 3.9, "vCPU_hours": 9.7, "longest_run": "Our DFT code, r²SCAN single point (76 atoms, 40 k-points): 5.4 min on 16 vCPUs (Intel Xeon)"}, {"method": "HSE06+D3", "program": "our DFT code", "values": {"volume": 15.22, "a": 5.652, "b": 12.261, "c": 16.688}, "minus_measured": {"volume": -0.4, "a": -0.031, "b": -0.133, "c": -0.161}, "volume_above_measured_percent": -2.6, "vCPU_hours": 4.8, "longest_run": "Our DFT code, HSE06+D3 relaxation (76 atoms, 4 k-points, 9 steps): 2.8 min on 32 vCPUs (AMD EPYC)"}, {"method": "HSEsol", "program": "our DFT code", "values": {"volume": 15.27, "a": 5.686, "b": 12.229, "c": 16.692}, "minus_measured": {"volume": -0.35, "a": 0.003, "b": -0.165, "c": -0.157}, "volume_above_measured_percent": -2.2, "vCPU_hours": 20, "longest_run": "Our DFT code, HSEsol relaxation (76 atoms, 4 k-points, 8 steps): 26 min on 32 vCPUs (AMD EPYC)"}, {"method": "PBE0", "program": "our DFT code", "values": {"volume": 16.18, "a": 5.861, "b": 12.39, "c": 16.937}, "minus_measured": {"volume": 0.56, "a": 0.178, "b": -0.004, "c": 0.088}, "volume_above_measured_percent": 3.6, "vCPU_hours": 6.4, "longest_run": "Our DFT code, r²SCAN single point (76 atoms, 4 k-points): 5.2 min on 4 vCPUs (Intel Xeon)"}, {"method": "r²SCAN0", "program": "our DFT code", "values": {"volume": 15.67, "a": 5.751, "b": 12.33, "c": 16.8}, "minus_measured": {"volume": 0.05, "a": 0.068, "b": -0.064, "c": -0.049}, "volume_above_measured_percent": 0.4, "vCPU_hours": 9.1, "longest_run": "Our DFT code, r²SCAN0 relaxation (76 atoms, 4 k-points, 9 steps): 10 min on 32 vCPUs (Intel Xeon)"}, {"method": "r²SCANh", "program": "our DFT code", "values": {"volume": 15.82, "a": 5.76, "b": 12.361, "c": 16.889}, "minus_measured": {"volume": 0.2, "a": 0.077, "b": -0.033, "c": 0.04}, "volume_above_measured_percent": 1.3, "vCPU_hours": 6.8, "longest_run": "Our DFT code, r²SCANh relaxation (76 atoms, 4 k-points, 8 steps): 6.0 min on 32 vCPUs (AMD EPYC)"}]}, "without_a_value": [{"methods": ["HSE06 in VASP"], "why": "It gave no result. The cell is over our size limit for HSE06 in VASP, which counts its volume, electrons and k-points."}, {"methods": ["r²SCAN in ABINIT"]}, {"methods": ["r²SCAN-L in VASP"], "why": "Our set-up doesn't run it."}, {"methods": ["OFR2 in VASP"], "why": "Our set-up doesn't run it."}]}